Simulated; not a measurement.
{"formula": "Mn2SiO4", "space_group": "Pnma", "property": "heat capacity and entropy", "units": {"heat capacity": "J/(K·mol of atoms)", "standard entropy": "J/(K·mol of atoms)"}, "notes": ["A measured heat capacity is at constant pressure, and so tends to lie above one at constant volume. It also includes any share of the spins and of the conduction electrons.", "A measured entropy includes any share of the spins and of the conduction electrons, and what expansion adds, which a value at a fixed volume leaves out.", "The starting structure is a measured one from the Crystallography Open Database, with 28 atoms in the primitive cell.", "The ground states with a U are in r²SCAN+U (U = 1.7 eV on Mn).", "Each ground state has the lowest of a few collinear magnetic orders, which needn't be the real crystal's.", "A method without structure_from relaxed the crystal itself. Its time sums all of its runs on this crystal, with any search of magnetic orders. A method with structure_from starts from that ground state, whose runs its time leaves out, and so does one with relaxed_again_from, which then relaxes the crystal by its own method. Runs on elements and free atoms, which many crystals share, are mostly left out too. Machines differ, so like runs' times can differ severalfold. K-points are counted before symmetry."], "measured": [{"quantity": "heat capacity", "value": 18.39, "conditions": "at 298 K", "source": "assessed by Robie and Hemingway, U.S. Geological Survey Bulletin 2131, 1995"}, {"quantity": "standard entropy", "value": 22.27, "conditions": "at 298 K", "source": "assessed by Robie and Hemingway, U.S. Geological Survey Bulletin 2131, 1995"}], "calculated": {"learned potentials": [{"method": "PET-OMat, quasi-harmonic to first order, at constant pressure, on a structure that the potential relaxed and DFT didn't, at 300 K", "program": "the learned potential PET-OMat", "relaxed_again_from": "r²SCAN+U", "calculation": "quasi-harmonic phonons in a learned potential", "values": {"heat capacity": 18.9}, "minus_measured": {"heat capacity": 0.5}, "vCPU_hours": 0.46, "longest_run": "The learned potential PET-OMat, relaxation, and quasi-harmonic phonons in supercells (28-atom unit cell): 6.8 min on 4 vCPUs (AMD EPYC)"}], "GGAs": [{"method": "PBEsol, quasi-harmonic to first order, at constant pressure, with the electrons' part, if any, at 300 K, on the crystal relaxed again in that", "program": "The DFT code; the learned potential PET-OMat", "relaxed_again_from": "r²SCAN+U", "calculation": "quasi-harmonic phonons", "magnetic_order_of_its_ground_state": "antiferromagnetic", "notes": ["Learned potentials only chose its wavevectors and screened its stability."], "values": {"heat capacity": 18.9}, "minus_measured": {"heat capacity": 0.5}, "vCPU_hours": 18, "longest_run": "PBEsol single point (56 atoms, 48 k-points, spin-polarised): 4.4 min on 16 vCPUs (AMD EPYC)"}], "functionals with a Hubbard U": [{"method": "r²SCAN+U, quasi-harmonic to first order, at constant pressure, with the electrons' part, if any, at 300 K", "program": "The DFT code; the learned potential PET-OMat", "structure_from": "r²SCAN+U", "calculation": "quasi-harmonic phonons", "magnetic_order_of_its_ground_state": "antiferromagnetic", "notes": ["Learned potentials only chose its wavevectors and screened its stability."], "values": {"heat capacity": 18.4}, "minus_measured": {"heat capacity": 0.0}, "vCPU_hours": 20, "longest_run": "r²SCAN+U single point (56 atoms, 24 k-points, spin-polarised): 4.5 min on 16 vCPUs (Intel Xeon)"}]}, "without_a_value": [{"methods": ["quasi-harmonic phonons in a learned potential (potential: PET-MAD)"], "why": "Our set-up doesn't run it: PET-MAD learned from calculations without spin."}, {"methods": ["quasi-harmonic phonons in a learned potential (potential: PET-OMAD)"], "why": "Our set-up doesn't run it: PET-OMAD learned from calculations without spin."}]}